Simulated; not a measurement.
{"formula": "Si", "space_group": "Fd-3m", "property": "optical phonons", "units": {"highest phonon at Γ without LO–TO splitting": "cm⁻¹"}, "notes": ["A measured frequency includes anharmonicity, which a harmonic one leaves out, and a mode that the measurement doesn't see can lie higher.", "The starting structure is a measured one from the Crystallography Open Database, with 2 atoms in the primitive cell.", "A method without structure_from relaxed the crystal itself. Its time sums all of its runs on this crystal, with any search of magnetic orders. A method with structure_from starts from that ground state, whose runs its time leaves out, and so does one with relaxed_again_from, which then relaxes the crystal by its own method. Runs on elements and free atoms, which many crystals share, are mostly left out too. Machines differ, so like runs' times can differ severalfold. K-points are counted before symmetry."], "measured": [{"quantity": "highest zone-centre phonon that isn't an LO mode", "value": 521, "conditions": "at room temperature, by Raman spectroscopy", "source": "Shiell et al., Physical Review Letters, 2021"}], "calculated": {"learned potentials": [{"method": "PET-MAD, harmonic, on a structure that the potential relaxed and DFT didn't", "program": "the learned potential PET-MAD", "relaxed_again_from": "r²SCAN", "calculation": "harmonic phonons in a learned potential", "values": {"highest phonon at Γ without LO–TO splitting": 510}, "minus_measured": {"highest phonon at Γ without LO–TO splitting": -11}, "vCPU_hours": 0.026, "longest_run": "phonopy, phonon spectrum and thermal properties from given force constants (2 atoms): 1 s on 4 vCPUs (AMD EPYC)"}, {"method": "PET-OMAD, harmonic, on a structure that the potential relaxed and DFT didn't", "program": "the learned potential PET-OMAD", "relaxed_again_from": "r²SCAN", "calculation": "harmonic phonons in a learned potential", "values": {"highest phonon at Γ without LO–TO splitting": 506}, "minus_measured": {"highest phonon at Γ without LO–TO splitting": -15}, "vCPU_hours": 0.022, "longest_run": "phonopy, phonon dispersion from given force constants (2 atoms): 2 s on 4 vCPUs (AMD EPYC)"}, {"method": "PET-OMat, harmonic, on a structure that the potential relaxed and DFT didn't", "program": "the learned potential PET-OMat", "relaxed_again_from": "r²SCAN", "calculation": "harmonic phonons in a learned potential", "values": {"highest phonon at Γ without LO–TO splitting": 506}, "minus_measured": {"highest phonon at Γ without LO–TO splitting": -15}, "vCPU_hours": 0.023, "longest_run": "phonopy, phonon spectrum and thermal properties from given force constants (2 atoms): 2 s on 4 vCPUs (AMD EPYC)"}], "the local density approximation": [{"method": "LDA", "program": "our DFT code", "structure_from": "LDA", "calculation": "lattice dynamics at Γ", "values": {"highest phonon at Γ without LO–TO splitting": 514}, "minus_measured": {"highest phonon at Γ without LO–TO splitting": -7}, "vCPU_hours": 0.0011, "longest_run": "Our DFT code, LDA DFPT Γ-point phonons with their ground state (2 atoms, 7×7×7 k-mesh): 1 s on 4 vCPUs (Intel Xeon)"}], "GGAs": [{"method": "AM05", "program": "VASP 6.6.1", "structure_from": "AM05", "calculation": "lattice dynamics at Γ", "values": {"highest phonon at Γ without LO–TO splitting": 509}, "minus_measured": {"highest phonon at Γ without LO–TO splitting": -12}}, {"method": "BLYP", "program": "our DFT code", "structure_from": "BLYP", "calculation": "lattice dynamics at Γ", "values": {"highest phonon at Γ without LO–TO splitting": 490}, "minus_measured": {"highest phonon at Γ without LO–TO splitting": -31}, "vCPU_hours": 0.0011, "longest_run": "Our DFT code, BLYP DFPT Γ-point phonons with their ground state (2 atoms, 7×7×7 k-mesh): 1 s on 4 vCPUs (Intel Xeon)"}, {"method": "PBE", "program": "our DFT code", "structure_from": "PBE", "calculation": "lattice dynamics at Γ", "values": {"highest phonon at Γ without LO–TO splitting": 503}, "minus_measured": {"highest phonon at Γ without LO–TO splitting": -18}, "vCPU_hours": 0.0011, "longest_run": "Our DFT code, PBE DFPT Γ-point phonons with their ground state (2 atoms, 7×7×7 k-mesh): 1 s on 4 vCPUs (Intel Xeon)"}, {"method": "PBEsol", "program": "our DFT code", "structure_from": "PBEsol", "calculation": "lattice dynamics at Γ", "values": {"highest phonon at Γ without LO–TO splitting": 509}, "minus_measured": {"highest phonon at Γ without LO–TO splitting": -12}, "vCPU_hours": 0.0011, "longest_run": "Our DFT code, PBEsol DFPT Γ-point phonons with their ground state (2 atoms, 7×7×7 k-mesh): 1 s on 4 vCPUs (Intel Xeon)"}, {"method": "revPBE", "program": "our DFT code", "structure_from": "revPBE", "calculation": "lattice dynamics at Γ", "values": {"highest phonon at Γ without LO–TO splitting": 500}, "minus_measured": {"highest phonon at Γ without LO–TO splitting": -21}, "vCPU_hours": 0.0011, "longest_run": "Our DFT code, revPBE DFPT Γ-point phonons with their ground state (2 atoms, 7×7×7 k-mesh): 1 s on 4 vCPUs (Intel Xeon)"}, {"method": "RPBE", "program": "our DFT code", "structure_from": "RPBE", "calculation": "lattice dynamics at Γ", "values": {"highest phonon at Γ without LO–TO splitting": 499}, "minus_measured": {"highest phonon at Γ without LO–TO splitting": -22}, "vCPU_hours": 0.0011, "longest_run": "Our DFT code, RPBE DFPT Γ-point phonons with their ground state (2 atoms, 7×7×7 k-mesh): 1 s on 4 vCPUs (Intel Xeon)"}], "GGAs with dispersion forces": [{"method": "BEEF-vdW", "program": "VASP 6.6.1", "structure_from": "BEEF-vdW", "calculation": "lattice dynamics at Γ", "values": {"highest phonon at Γ without LO–TO splitting": 510}, "minus_measured": {"highest phonon at Γ without LO–TO splitting": -11}}, {"method": "optB86b-vdW", "program": "VASP 6.6.1", "structure_from": "optB86b-vdW", "calculation": "lattice dynamics at Γ", "values": {"highest phonon at Γ without LO–TO splitting": 506}, "minus_measured": {"highest phonon at Γ without LO–TO splitting": -15}}, {"method": "optB88-vdW", "program": "VASP 6.6.1", "structure_from": "optB88-vdW", "calculation": "lattice dynamics at Γ", "values": {"highest phonon at Γ without LO–TO splitting": 503}, "minus_measured": {"highest phonon at Γ without LO–TO splitting": -18}}, {"method": "PBE+D3", "program": "our DFT code", "structure_from": "PBE+D3", "calculation": "lattice dynamics at Γ", "values": {"highest phonon at Γ without LO–TO splitting": 517}, "minus_measured": {"highest phonon at Γ without LO–TO splitting": -4}, "vCPU_hours": 0.0011, "longest_run": "Our DFT code, PBE+D3 DFPT Γ-point phonons with their ground state (2 atoms, 7×7×7 k-mesh): 1 s on 4 vCPUs (Intel Xeon)"}, {"method": "rev-vdW-DF2", "program": "VASP 6.6.1", "structure_from": "rev-vdW-DF2", "calculation": "lattice dynamics at Γ", "values": {"highest phonon at Γ without LO–TO splitting": 506}, "minus_measured": {"highest phonon at Γ without LO–TO splitting": -15}}, {"method": "revPBE+D3", "program": "our DFT code", "structure_from": "revPBE+D3", "calculation": "lattice dynamics at Γ", "caution": "Some of these results are doubtful; see the notes after them.", "values": {"highest phonon at Γ without LO–TO splitting": 527}, "minus_measured": {"highest phonon at Γ without LO–TO splitting": 6}, "vCPU_hours": 0.0011, "longest_run": "Our DFT code, revPBE+D3 DFPT Γ-point phonons with their ground state (2 atoms, 7×7×7 k-mesh): 1 s on 4 vCPUs (Intel Xeon)", "notes_on_the_results": {"notes": ["D3's coefficients change steeply with this crystal's size, which may have given it a false cell, energy, modulus or magnetic order."]}}, {"method": "rVV10", "program": "VASP 6.6.1", "structure_from": "rVV10", "calculation": "lattice dynamics at Γ", "values": {"highest phonon at Γ without LO–TO splitting": 498}, "minus_measured": {"highest phonon at Γ without LO–TO splitting": -23}}, {"method": "vdW-DF-cx", "program": "VASP 6.6.1", "structure_from": "vdW-DF-cx", "calculation": "lattice dynamics at Γ", "values": {"highest phonon at Γ without LO–TO splitting": 509}, "minus_measured": {"highest phonon at Γ without LO–TO splitting": -12}}, {"method": "vdW-DF2", "program": "VASP 6.6.1", "structure_from": "vdW-DF2", "calculation": "lattice dynamics at Γ", "values": {"highest phonon at Γ without LO–TO splitting": 490}, "minus_measured": {"highest phonon at Γ without LO–TO splitting": -31}}, {"method": "vdW-DF3-opt2", "program": "VASP 6.6.1", "structure_from": "vdW-DF3-opt2", "calculation": "lattice dynamics at Γ", "values": {"highest phonon at Γ without LO–TO splitting": 507}, "minus_measured": {"highest phonon at Γ without LO–TO splitting": -14}}], "meta-GGAs": [{"method": "LAK", "program": "VASP 6.6.1", "structure_from": "LAK", "calculation": "lattice dynamics at Γ", "values": {"highest phonon at Γ without LO–TO splitting": 524}, "minus_measured": {"highest phonon at Γ without LO–TO splitting": 3}}, {"method": "MS2", "program": "VASP 6.6.1", "structure_from": "MS2", "calculation": "lattice dynamics at Γ", "values": {"highest phonon at Γ without LO–TO splitting": 536}, "minus_measured": {"highest phonon at Γ without LO–TO splitting": 15}}, {"method": "OFR2", "program": "VASP 6.6.1", "structure_from": "OFR2", "calculation": "lattice dynamics at Γ", "values": {"highest phonon at Γ without LO–TO splitting": 514}, "minus_measured": {"highest phonon at Γ without LO–TO splitting": -7}}, {"method": "revTPSS", "program": "VASP 6.6.1", "structure_from": "revTPSS", "calculation": "lattice dynamics at Γ", "values": {"highest phonon at Γ without LO–TO splitting": 513}, "minus_measured": {"highest phonon at Γ without LO–TO splitting": -8}}, {"method": "r²SCAN", "program": "our DFT code", "structure_from": "r²SCAN", "calculation": "lattice dynamics at Γ", "values": {"highest phonon at Γ without LO–TO splitting": 519}, "minus_measured": {"highest phonon at Γ without LO–TO splitting": -2}, "vCPU_hours": 0.0022, "longest_run": "Our DFT code, r²SCAN DFPT Γ-point phonons with their ground state (2 atoms, 7×7×7 k-mesh): 2 s on 4 vCPUs (Intel Xeon)"}, {"method": "r²SCAN+D3", "program": "our DFT code", "structure_from": "r²SCAN+D3", "calculation": "lattice dynamics at Γ", "values": {"highest phonon at Γ without LO–TO splitting": 524}, "minus_measured": {"highest phonon at Γ without LO–TO splitting": 3}, "vCPU_hours": 0.0022, "longest_run": "Our DFT code, r²SCAN+D3 DFPT Γ-point phonons with their ground state (2 atoms, 7×7×7 k-mesh): 2 s on 4 vCPUs (Intel Xeon)"}, {"method": "r²SCAN+D4", "program": "our DFT code", "structure_from": "r²SCAN+D4", "calculation": "lattice dynamics at Γ", "values": {"highest phonon at Γ without LO–TO splitting": 523}, "minus_measured": {"highest phonon at Γ without LO–TO splitting": 2}, "vCPU_hours": 0.0056, "longest_run": "Our DFT code, r²SCAN+D4 finite-difference Γ-point phonons with their ground state (2 atoms, 7×7×7 k-mesh): 5 s on 4 vCPUs (Intel Xeon)"}, {"method": "r²SCAN+rVV10", "program": "our DFT code", "structure_from": "r²SCAN+rVV10", "calculation": "lattice dynamics at Γ", "values": {"highest phonon at Γ without LO–TO splitting": 521}, "minus_measured": {"highest phonon at Γ without LO–TO splitting": 0}, "vCPU_hours": 0.0056, "longest_run": "Our DFT code, r²SCAN+rVV10 finite-difference Γ-point phonons with their ground state (2 atoms, 7×7×7 k-mesh): 5 s on 4 vCPUs (Intel Xeon)"}, {"method": "r²SCAN-L", "program": "VASP 6.6.1", "structure_from": "r²SCAN-L", "calculation": "lattice dynamics at Γ", "values": {"highest phonon at Γ without LO–TO splitting": 515}, "minus_measured": {"highest phonon at Γ without LO–TO splitting": -6}}, {"method": "SCAN", "program": "VASP 6.6.1", "structure_from": "SCAN", "calculation": "lattice dynamics at Γ", "values": {"highest phonon at Γ without LO–TO splitting": 523}, "minus_measured": {"highest phonon at Γ without LO–TO splitting": 2}}], "hybrid functionals": [{"method": "B3LYP", "program": "our DFT code", "structure_from": "B3LYP", "calculation": "lattice dynamics at Γ", "values": {"highest phonon at Γ without LO–TO splitting": 518}, "minus_measured": {"highest phonon at Γ without LO–TO splitting": -3}, "vCPU_hours": 0.049, "longest_run": "Our DFT code, B3LYP DFPT Γ-point phonons with their ground state (2 atoms, 7×7×7 k-mesh): 11 s on 16 vCPUs (Intel Xeon)"}, {"method": "HSE06", "program": "our DFT code", "structure_from": "HSE06", "calculation": "lattice dynamics at Γ", "values": {"highest phonon at Γ without LO–TO splitting": 528}, "minus_measured": {"highest phonon at Γ without LO–TO splitting": 7}, "vCPU_hours": 0.067, "longest_run": "Our DFT code, HSE06 DFPT Γ-point phonons with their ground state (2 atoms, 7×7×7 k-mesh): 15 s on 16 vCPUs (Intel Xeon)"}, {"method": "HSE06+D3", "program": "our DFT code", "structure_from": "HSE06+D3", "calculation": "lattice dynamics at Γ", "values": {"highest phonon at Γ without LO–TO splitting": 543}, "minus_measured": {"highest phonon at Γ without LO–TO splitting": 22}, "vCPU_hours": 0.049, "longest_run": "Our DFT code, HSE06+D3 DFPT Γ-point phonons with their ground state (2 atoms, 7×7×7 k-mesh): 11 s on 16 vCPUs (Intel Xeon)"}, {"method": "HSEsol", "program": "our DFT code", "structure_from": "HSEsol", "calculation": "lattice dynamics at Γ", "values": {"highest phonon at Γ without LO–TO splitting": 532}, "minus_measured": {"highest phonon at Γ without LO–TO splitting": 11}, "vCPU_hours": 0.076, "longest_run": "Our DFT code, HSEsol DFPT Γ-point phonons with their ground state (2 atoms, 7×7×7 k-mesh): 17 s on 16 vCPUs (Intel Xeon)"}, {"method": "PBE0", "program": "our DFT code", "structure_from": "PBE0", "calculation": "lattice dynamics at Γ", "values": {"highest phonon at Γ without LO–TO splitting": 531}, "minus_measured": {"highest phonon at Γ without LO–TO splitting": 10}, "vCPU_hours": 0.049, "longest_run": "Our DFT code, PBE0 DFPT Γ-point phonons with their ground state (2 atoms, 7×7×7 k-mesh): 11 s on 16 vCPUs (Intel Xeon)"}, {"method": "r²SCAN0", "program": "our DFT code", "structure_from": "r²SCAN0", "calculation": "lattice dynamics at Γ", "values": {"highest phonon at Γ without LO–TO splitting": 537}, "minus_measured": {"highest phonon at Γ without LO–TO splitting": 16}, "vCPU_hours": 0.062, "longest_run": "Our DFT code, r²SCAN0 DFPT Γ-point phonons with their ground state (2 atoms, 7×7×7 k-mesh): 14 s on 16 vCPUs (Intel Xeon)"}, {"method": "r²SCANh", "program": "our DFT code", "structure_from": "r²SCANh", "calculation": "lattice dynamics at Γ", "values": {"highest phonon at Γ without LO–TO splitting": 526}, "minus_measured": {"highest phonon at Γ without LO–TO splitting": 5}, "vCPU_hours": 0.04, "longest_run": "Our DFT code, r²SCANh DFPT Γ-point phonons with their ground state (2 atoms, 7×7×7 k-mesh): 9 s on 16 vCPUs (Intel Xeon)"}]}}